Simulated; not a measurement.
{"formula": "BaSe", "space_group": "Fm-3m", "property": "cell", "units": {"volume": "Å³ per atom", "a": "Å"}, "notes": ["The measured volume is a single paper's, mostly at room temperature, and other papers' can differ from it by 1 or 2%.", "A calculated cell leaves out zero-point and thermal expansion, unless its method names them.", "The starting structure is a measured one from the Crystallography Open Database, with 2 atoms in the primitive cell.", "A method without structure_from relaxed the crystal itself. Its time sums all of its runs on this crystal, with any search of magnetic orders. A method with structure_from starts from that ground state, whose runs its time leaves out, and so does one with relaxed_again_from, which then relaxes the crystal by its own method. Runs on elements and free atoms, which many crystals share, are mostly left out too. Machines differ, so like runs' times can differ severalfold. K-points are counted before symmetry."], "measured": [{"quantity": "volume", "value": 35.94, "conditions": "at an unlisted temperature", "source": "Wyckoff, Crystal Structures, volume 1, 1963; COD 9008601"}, {"quantity": "a", "value": 6.6, "conditions": "at an unlisted temperature", "source": "Wyckoff, Crystal Structures, volume 1, 1963; COD 9008601"}], "calculated": {"the local density approximation": [{"method": "LDA", "program": "our DFT code", "values": {"volume": 34.04, "a": 6.482}, "minus_measured": {"volume": -1.9, "a": -0.118}, "volume_above_measured_percent": -5.3, "vCPU_hours": 0.0078, "longest_run": "Our DFT code, LDA relaxation (2 atoms, 5×5×5 k-mesh, 4 steps): 2 s on 4 vCPUs (Intel Xeon)"}], "GGAs": [{"method": "AM05", "program": "VASP 6.6.1", "values": {"volume": 35.69, "a": 6.585}, "minus_measured": {"volume": -0.25, "a": -0.015}, "volume_above_measured_percent": -0.7}, {"method": "BLYP", "program": "our DFT code", "values": {"volume": 38.88, "a": 6.775}, "minus_measured": {"volume": 2.94, "a": 0.175}, "volume_above_measured_percent": 8.2, "vCPU_hours": 0.0089, "longest_run": "Our DFT code, BLYP relaxation (2 atoms, 5×5×5 k-mesh, 5 steps): 2 s on 4 vCPUs (Intel Xeon)"}, {"method": "PBE", "program": "VASP 6.6.1", "values": {"volume": 36.9, "a": 6.658}, "minus_measured": {"volume": 0.96, "a": 0.058}, "volume_above_measured_percent": 2.7}, {"method": "PBE", "program": "our DFT code", "values": {"volume": 36.88, "a": 6.657}, "minus_measured": {"volume": 0.94, "a": 0.057}, "volume_above_measured_percent": 2.6, "vCPU_hours": 0.027, "longest_run": "Our DFT code, PBE relaxation (2 atoms, 8×8×8 k-mesh, 3 steps): 6 s on 4 vCPUs (Intel Xeon)"}, {"method": "PBEsol", "program": "our DFT code", "values": {"volume": 35.1, "a": 6.548}, "minus_measured": {"volume": -0.84, "a": -0.052}, "volume_above_measured_percent": -2.3, "vCPU_hours": 0.0089, "longest_run": "Our DFT code, PBEsol relaxation (2 atoms, 5×5×5 k-mesh, 5 steps): 2 s on 4 vCPUs (Intel Xeon)"}, {"method": "PBEsol", "program": "VASP 6.6.1", "values": {"volume": 35.14, "a": 6.551}, "minus_measured": {"volume": -0.8, "a": -0.049}, "volume_above_measured_percent": -2.2}, {"method": "revPBE", "program": "our DFT code", "values": {"volume": 38.0, "a": 6.724}, "minus_measured": {"volume": 2.06, "a": 0.124}, "volume_above_measured_percent": 5.7, "vCPU_hours": 0.013, "longest_run": "Our DFT code, revPBE relaxation (2 atoms, 5×5×5 k-mesh, 5 steps): 3 s on 4 vCPUs (Intel Xeon)"}, {"method": "RPBE", "program": "our DFT code", "values": {"volume": 38.42, "a": 6.748}, "minus_measured": {"volume": 2.48, "a": 0.148}, "volume_above_measured_percent": 6.9, "vCPU_hours": 0.0089, "longest_run": "Our DFT code, RPBE relaxation (2 atoms, 5×5×5 k-mesh, 5 steps): 2 s on 4 vCPUs (Intel Xeon)"}, {"method": "PBEsol, at 300 K with vibrations, on the crystal relaxed again in that", "program": "Our DFT code; the learned potential PET-OMAD; the learned potential PET-MAD; the learned potential PET-OMat", "relaxed_again_from": "r²SCAN+rVV10", "calculation": "quasi-harmonic phonons", "notes": ["Learned potentials only chose its wavevectors and screened its stability."], "values": {"volume": 35.55}, "details": {"volume": "and 35.10 without them"}, "minus_measured": {"volume": -0.39}, "vCPU_hours": 0.45, "longest_run": "Our DFT code, PBEsol single point (8 atoms, 84 k-points): 40 s on 4 vCPUs (Intel Xeon)"}], "GGAs with dispersion forces": [{"method": "BEEF-vdW", "program": "VASP 6.6.1", "values": {"volume": 37.63, "a": 6.702}, "minus_measured": {"volume": 1.69, "a": 0.102}, "volume_above_measured_percent": 4.7}, {"method": "optB86b-vdW", "program": "VASP 6.6.1", "values": {"volume": 35.79, "a": 6.591}, "minus_measured": {"volume": -0.15, "a": -0.009}, "volume_above_measured_percent": -0.4}, {"method": "optB88-vdW", "program": "VASP 6.6.1", "values": {"volume": 36.26, "a": 6.62}, "minus_measured": {"volume": 0.32, "a": 0.02}, "volume_above_measured_percent": 0.9}, {"method": "PBE+D3", "program": "our DFT code", "values": {"volume": 35.57, "a": 6.578}, "minus_measured": {"volume": -0.37, "a": -0.022}, "volume_above_measured_percent": -1.0, "vCPU_hours": 0.033, "longest_run": "Our DFT code, PBE+D3 relaxation (2 atoms, 5×5×5 k-mesh, 5 steps): 17 s on 4 vCPUs (Intel Xeon)"}, {"method": "rev-vdW-DF2", "program": "VASP 6.6.1", "values": {"volume": 35.93, "a": 6.599}, "minus_measured": {"volume": -0.01, "a": -0.001}, "volume_above_measured_percent": 0.0}, {"method": "revPBE+D3", "program": "our DFT code", "values": {"volume": 35.49, "a": 6.573}, "minus_measured": {"volume": -0.45, "a": -0.027}, "volume_above_measured_percent": -1.2, "vCPU_hours": 0.011, "longest_run": "Our DFT code, revPBE+D3 relaxation (2 atoms, 8×8×8 k-mesh, 3 steps): 3 s on 4 vCPUs (Intel Xeon)"}, {"method": "rVV10", "program": "VASP 6.6.1", "values": {"volume": 36.91, "a": 6.659}, "minus_measured": {"volume": 0.97, "a": 0.059}, "volume_above_measured_percent": 2.7}, {"method": "vdW-DF-cx", "program": "VASP 6.6.1", "values": {"volume": 35.37, "a": 6.565}, "minus_measured": {"volume": -0.57, "a": -0.035}, "volume_above_measured_percent": -1.6}, {"method": "vdW-DF2", "program": "VASP 6.6.1", "values": {"volume": 39.11, "a": 6.789}, "minus_measured": {"volume": 3.17, "a": 0.189}, "volume_above_measured_percent": 8.8}, {"method": "vdW-DF3-opt2", "program": "VASP 6.6.1", "values": {"volume": 35.7, "a": 6.585}, "minus_measured": {"volume": -0.24, "a": -0.015}, "volume_above_measured_percent": -0.7}], "meta-GGAs": [{"method": "LAK", "program": "VASP 6.6.1", "values": {"volume": 37.83, "a": 6.714}, "minus_measured": {"volume": 1.89, "a": 0.114}, "volume_above_measured_percent": 5.3}, {"method": "MS2", "program": "VASP 6.6.1", "values": {"volume": 36.32, "a": 6.623}, "minus_measured": {"volume": 0.38, "a": 0.023}, "volume_above_measured_percent": 1.1}, {"method": "revTPSS", "program": "VASP 6.6.1", "values": {"volume": 36.46, "a": 6.632}, "minus_measured": {"volume": 0.52, "a": 0.032}, "volume_above_measured_percent": 1.5}, {"method": "r²SCAN", "program": "our DFT code", "values": {"volume": 36.71, "a": 6.647}, "minus_measured": {"volume": 0.77, "a": 0.047}, "volume_above_measured_percent": 2.2, "vCPU_hours": 0.019, "longest_run": "Our DFT code, r²SCAN relaxation (2 atoms, 5×5×5 k-mesh, 4 steps): 4 s on 4 vCPUs (Intel Xeon)"}, {"method": "r²SCAN", "program": "VASP 6.6.1", "values": {"volume": 36.71, "a": 6.647}, "minus_measured": {"volume": 0.77, "a": 0.047}, "volume_above_measured_percent": 2.2}, {"method": "r²SCAN", "program": "ABINIT 10.8.3", "values": {"volume": 37.06, "a": 6.668}, "minus_measured": {"volume": 1.12, "a": 0.068}, "volume_above_measured_percent": 3.1}, {"method": "r²SCAN+D3", "program": "our DFT code", "values": {"volume": 36.11, "a": 6.611}, "minus_measured": {"volume": 0.17, "a": 0.011}, "volume_above_measured_percent": 0.5, "vCPU_hours": 0.014, "longest_run": "Our DFT code, r²SCAN+D3 relaxation (2 atoms, 8×8×8 k-mesh, 3 steps): 4 s on 4 vCPUs (Intel Xeon)"}, {"method": "r²SCAN+D4", "program": "our DFT code", "values": {"volume": 36.38, "a": 6.627}, "minus_measured": {"volume": 0.44, "a": 0.027}, "volume_above_measured_percent": 1.2, "vCPU_hours": 0.013, "longest_run": "Our DFT code, r²SCAN+D4 relaxation (2 atoms, 8×8×8 k-mesh, 3 steps): 4 s on 4 vCPUs (Intel Xeon)"}, {"method": "r²SCAN+rVV10", "program": "our DFT code", "values": {"volume": 36.07, "a": 6.608}, "minus_measured": {"volume": 0.13, "a": 0.008}, "volume_above_measured_percent": 0.4, "vCPU_hours": 0.06, "longest_run": "Our DFT code, r²SCAN+rVV10 relaxation (2 atoms, 5×5×5 k-mesh, 4 steps): 26 s on 4 vCPUs (Intel Xeon)"}, {"method": "r²SCAN-L", "program": "VASP 6.6.1", "values": {"volume": 36.29, "a": 6.622}, "minus_measured": {"volume": 0.35, "a": 0.022}, "volume_above_measured_percent": 1.0}, {"method": "SCAN", "program": "VASP 6.6.1", "values": {"volume": 36.55, "a": 6.637}, "minus_measured": {"volume": 0.61, "a": 0.037}, "volume_above_measured_percent": 1.7}, {"method": "r²SCAN+rVV10, at 300 K with vibrations", "program": "Our DFT code; the learned potential PET-OMAD; the learned potential PET-MAD; the learned potential PET-OMat", "structure_from": "r²SCAN+rVV10", "calculation": "quasi-harmonic phonons", "notes": ["Learned potentials only chose its wavevectors and screened its stability."], "values": {"volume": 36.5}, "details": {"volume": "and 36.07 without them"}, "minus_measured": {"volume": 0.56}, "vCPU_hours": 2.8, "longest_run": "Our DFT code, r²SCAN+rVV10 single point (8 atoms, 84 k-points): 5.7 min on 4 vCPUs (Intel Xeon)"}], "hybrid functionals": [{"method": "B3LYP", "program": "our DFT code", "values": {"volume": 38.17, "a": 6.734}, "minus_measured": {"volume": 2.23, "a": 0.134}, "volume_above_measured_percent": 6.2, "vCPU_hours": 0.15, "longest_run": "Our DFT code, B3LYP relaxation (2 atoms, 4×4×4 k-mesh, 4 steps): 18 s on 16 vCPUs (Intel Xeon)"}, {"method": "HSE06", "program": "our DFT code", "values": {"volume": 36.51, "a": 6.635}, "minus_measured": {"volume": 0.57, "a": 0.035}, "volume_above_measured_percent": 1.6, "vCPU_hours": 0.091, "longest_run": "Our DFT code, HSE06 relaxation (2 atoms, 4×4×4 k-mesh, 3 steps): 8 s on 16 vCPUs (Intel Xeon)"}, {"method": "HSE06", "program": "VASP 6.6.1", "values": {"volume": 36.51, "a": 6.635}, "minus_measured": {"volume": 0.57, "a": 0.035}, "volume_above_measured_percent": 1.6}, {"method": "HSE06+D3", "program": "our DFT code", "values": {"volume": 34.7, "a": 6.524}, "minus_measured": {"volume": -1.24, "a": -0.076}, "volume_above_measured_percent": -3.4, "vCPU_hours": 0.14, "longest_run": "Our DFT code, r²SCAN+rVV10 relaxation (2 atoms, 5×5×5 k-mesh, 4 steps): 26 s on 4 vCPUs (Intel Xeon)"}, {"method": "HSEsol", "program": "our DFT code", "values": {"volume": 35.35, "a": 6.564}, "minus_measured": {"volume": -0.59, "a": -0.036}, "volume_above_measured_percent": -1.6, "vCPU_hours": 0.092, "longest_run": "Our DFT code, HSEsol relaxation (2 atoms, 4×4×4 k-mesh, 4 steps): 11 s on 16 vCPUs (Intel Xeon)"}, {"method": "PBE0", "program": "our DFT code", "values": {"volume": 36.52, "a": 6.636}, "minus_measured": {"volume": 0.58, "a": 0.036}, "volume_above_measured_percent": 1.6, "vCPU_hours": 0.37, "longest_run": "Our DFT code, PBE0 relaxation (2 atoms, 4×4×4 k-mesh, 4 steps): 55 s on 16 vCPUs (Intel Xeon)"}, {"method": "r²SCAN0", "program": "our DFT code", "values": {"volume": 36.55, "a": 6.637}, "minus_measured": {"volume": 0.61, "a": 0.037}, "volume_above_measured_percent": 1.7, "vCPU_hours": 0.28, "longest_run": "Our DFT code, r²SCAN0 relaxation (2 atoms, 4×4×4 k-mesh, 4 steps): 50 s on 16 vCPUs (Intel Xeon)"}, {"method": "r²SCANh", "program": "our DFT code", "values": {"volume": 36.66, "a": 6.644}, "minus_measured": {"volume": 0.72, "a": 0.044}, "volume_above_measured_percent": 2.0, "vCPU_hours": 0.2, "longest_run": "Our DFT code, r²SCANh relaxation (2 atoms, 4×4×4 k-mesh, 3 steps): 25 s on 16 vCPUs (Intel Xeon)"}], "quantum Monte Carlo and coupled clusters": [{"method": "AFQMC", "program": "Our DFT code; VASP 6.6.1", "structure_from": "r²SCAN+rVV10", "calculation": "AFQMC on the volume", "qualified_as": {"volume": "in a supercell of 8 atoms, carried to the infinite crystal by the RPA"}, "uncertainty_of_the_calculation": {"volume": 0.38}, "notes": ["Our DFT code calculated the energy by auxiliary-field quantum Monte Carlo (AFQMC) at 32.64, 36.07 and 39.87 Å³ per atom, in a supercell of 8 atoms at one k-point, with a basis made from PBEsol's orbitals. VASP carried it to the infinite crystal by the random-phase approximation (RPA) on Hartree–Fock orbitals."], "values": {"volume": 35.91}, "minus_measured": {"volume": -0.03}}]}, "without_a_value": [{"methods": ["OFR2 in VASP"], "why": "Our set-up doesn't run it."}]}